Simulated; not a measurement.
{"formula": "Co2FeSi", "space_group": "Fm-3m", "property": "formation and cohesive energy", "units": {"formation energy": "eV per atom", "cohesive energy": "eV per atom"}, "notes": ["A measured enthalpy of formation is usually for about 298 K, and from the elements in their standard states. It includes zero-point motion and the heat that the compound and its elements take up from 0 K, which a calculated formation energy leaves out.", "The starting structure is a calculated one from the Materials Project, with 4 atoms in the primitive cell.", "Each ground state has the lowest of a few collinear magnetic orders, which needn't be the real crystal's.", "A method without structure_from relaxed the crystal itself. Its time sums all of its runs on this crystal, with any search of magnetic orders. A method with structure_from starts from that ground state, whose runs its time leaves out, and so does one with relaxed_again_from, which then relaxes the crystal by its own method. Runs on elements and free atoms, which many crystals share, are mostly left out too. Machines differ, so like runs' times can differ severalfold. K-points are counted before symmetry."], "measured": [{"quantity": "enthalpy of formation", "value": -0.398, "conditions": "give or take 0.023, at 298 K, by direct synthesis calorimetry, taken here to be of the form with space group Fm-3m", "source": "Yin et al., 2013"}, {"quantity": "cohesive energy", "value": 4.86, "conditions": "as an enthalpy, which we made from the first enthalpy of formation above and the elements' measured enthalpies of atomisation at 298 K", "source": "for the elements, McBride et al., NASA Glenn Coefficients for Calculating Thermodynamic Properties of Individual Species, 2002; Cox et al., CODATA Key Values for Thermodynamics, 1989", "remark": "Vibrations, and the free atoms' spin–orbit coupling, usually put such a value below the cohesive energy that is calculated without them, most of all with light or with heavy elements."}], "calculated": {"learned potentials": [{"method": "MACE-MPA-0 (a learned potential that was trained on PBE), at its own relaxed structure and not DFT's", "program": "UPET 0.3.1; MACE 0.3.16; ASE 3.30", "values": {"formation energy": -0.352}, "minus_measured": {"formation energy": 0.046}, "vCPU_hours": 0.43, "longest_run": "The learned potentials MACE-MPA-0, PET-MAD, PET-OMat and PET-OMATPES, relaxation in each (12 atoms): 43 s on 4 vCPUs (AMD EPYC)", "time_is_shared_with": ["PET-OMATPES", "PET-OMat"]}, {"method": "PET-OMat (a learned potential that was trained on PBE), at its own relaxed structure and not DFT's", "program": "UPET 0.3.1; MACE 0.3.16; ASE 3.30", "values": {"formation energy": -0.367}, "minus_measured": {"formation energy": 0.031}, "vCPU_hours": 0.43, "longest_run": "The learned potentials MACE-MPA-0, PET-MAD, PET-OMat and PET-OMATPES, relaxation in each (12 atoms): 43 s on 4 vCPUs (AMD EPYC)", "time_is_shared_with": ["PET-OMATPES", "MACE-MPA-0"]}, {"method": "PET-OMATPES (a learned potential that was trained on r²SCAN), at its own relaxed structure and not DFT's", "program": "UPET 0.3.1; MACE 0.3.16; ASE 3.30", "values": {"formation energy": -0.429}, "minus_measured": {"formation energy": -0.031}, "vCPU_hours": 0.43, "longest_run": "The learned potentials MACE-MPA-0, PET-MAD, PET-OMat and PET-OMATPES, relaxation in each (12 atoms): 43 s on 4 vCPUs (AMD EPYC)", "time_is_shared_with": ["PET-OMat", "MACE-MPA-0"], "notes_on_the_results": {"notes": ["In our tests against r²SCAN, PET-OMATPES's formation energies were typically 0.1 eV too high for each Fe (with a scatter of 0.15) and 0.1 eV too low for each Co (with a scatter of 0.1)."]}}], "the local density approximation": [{"method": "LDA", "program": "our DFT code", "notes": ["Its PAW files were made for PBE, and in tests two programs' LDA formation energies typically differed by 0.01 eV per atom, and by 0.02 in oxides."], "values": {"formation energy": -0.345}, "minus_measured": {"formation energy": 0.053}, "magnetic_order": "ferromagnetic", "vCPU_hours": 0.48, "longest_run": "Our DFT code, LDA relaxation (16 atoms, 252 k-points, spin-polarised, 4 steps): 28 s on 16 vCPUs (Intel Xeon)"}], "GGAs": [{"method": "AM05", "program": "VASP 6.6.1", "values": {"formation energy": -0.406}, "minus_measured": {"formation energy": -0.008}, "magnetic_order": "ferromagnetic", "notes_on_the_results": {"notes": ["Its formation energy is from ferromagnetic hcp Co (space group P6_3/mmc), hcp Fe (space group P6_3/mmc, antiferromagnetic in AM05, unlike the real metal; AM05 puts this form 46 meV per atom lower than bcc Fe) and Si (space group Fd-3m)."]}}, {"method": "BLYP", "program": "our DFT code", "values": {"formation energy": -0.184}, "minus_measured": {"formation energy": 0.214}, "magnetic_order": "ferromagnetic", "vCPU_hours": 0.59, "longest_run": "Our DFT code, BLYP relaxation (16 atoms, 210 k-points, spin-polarised, 8 steps): 74 s on 16 vCPUs (Intel Xeon)"}, {"method": "PBE", "program": "VASP 6.6.1", "values": {"formation energy": -0.354}, "minus_measured": {"formation energy": 0.044}, "magnetic_order": "ferromagnetic"}, {"method": "PBE", "program": "our DFT code", "values": {"formation energy": -0.353}, "minus_measured": {"formation energy": 0.045}, "magnetic_order": "ferromagnetic", "vCPU_hours": 0.32, "longest_run": "Our DFT code, PBE single point (8 atoms, 512 k-points, spin-polarised, light settings): 20 s on 4 vCPUs (AMD EPYC)"}, {"method": "PBEsol", "program": "our DFT code", "values": {"formation energy": -0.385}, "minus_measured": {"formation energy": 0.013}, "magnetic_order": "ferromagnetic", "vCPU_hours": 0.57, "longest_run": "Our DFT code, PBEsol single point (16 atoms, 256 k-points, spin-polarised, light settings): 63 s on 4 vCPUs (Intel Xeon)", "notes_on_the_results": {"notes": ["Its formation energy is from ferromagnetic hcp Co (space group P6_3/mmc), hcp Fe (space group P6_3/mmc, antiferromagnetic in PBEsol, unlike the real metal; PBEsol puts this form 37 meV per atom lower than bcc Fe) and Si (space group Fd-3m)."]}}, {"method": "PBEsol", "program": "VASP 6.6.1", "values": {"formation energy": -0.386}, "minus_measured": {"formation energy": 0.012}, "magnetic_order": "ferromagnetic", "notes_on_the_results": {"notes": ["Its formation energy is from ferromagnetic hcp Co (space group P6_3/mmc), hcp Fe (space group P6_3/mmc, antiferromagnetic in PBEsol, unlike the real metal; PBEsol puts this form 36 meV per atom lower than bcc Fe) and Si (space group Fd-3m)."]}}, {"method": "revPBE", "program": "our DFT code", "values": {"formation energy": -0.345}, "minus_measured": {"formation energy": 0.053}, "magnetic_order": "ferromagnetic", "vCPU_hours": 0.47, "longest_run": "Our DFT code, revPBE single point (16 atoms, 256 k-points, spin-polarised, light settings): 62 s on 4 vCPUs (Intel Xeon)"}, {"method": "RPBE", "program": "our DFT code", "values": {"formation energy": -0.341}, "minus_measured": {"formation energy": 0.057}, "magnetic_order": "ferromagnetic", "vCPU_hours": 0.49, "longest_run": "Our DFT code, RPBE single point (16 atoms, 216 k-points, spin-polarised, light settings): 61 s on 4 vCPUs (Intel Xeon)"}], "GGAs with dispersion forces": [{"method": "BEEF-vdW", "program": "VASP 6.6.1", "values": {"formation energy": -0.348}, "minus_measured": {"formation energy": 0.05}, "magnetic_order": "ferromagnetic"}, {"method": "optB88-vdW", "program": "VASP 6.6.1", "values": {"formation energy": -0.28}, "minus_measured": {"formation energy": 0.118}, "magnetic_order": "ferromagnetic"}, {"method": "PBE+D3", "program": "our DFT code", "values": {"formation energy": -0.41}, "minus_measured": {"formation energy": -0.012}, "magnetic_order": "ferromagnetic", "vCPU_hours": 0.51, "longest_run": "Our DFT code, PBE+D3 single point (16 atoms, 256 k-points, spin-polarised, light settings): 62 s on 4 vCPUs (Intel Xeon)"}, {"method": "rev-vdW-DF2", "program": "VASP 6.6.1", "values": {"formation energy": -0.333}, "minus_measured": {"formation energy": 0.065}, "magnetic_order": "ferromagnetic"}, {"method": "revPBE+D3", "program": "our DFT code", "values": {"formation energy": -0.457}, "minus_measured": {"formation energy": -0.059}, "magnetic_order": "ferromagnetic", "vCPU_hours": 0.47, "longest_run": "Our DFT code, revPBE+D3 single point (8 atoms, 512 k-points, spin-polarised, light settings): 18 s on 4 vCPUs (AMD EPYC)"}, {"method": "rVV10", "program": "VASP 6.6.1", "values": {"formation energy": -0.291}, "minus_measured": {"formation energy": 0.107}, "magnetic_order": "ferromagnetic"}, {"method": "vdW-DF-cx", "program": "VASP 6.6.1", "values": {"formation energy": -0.366}, "minus_measured": {"formation energy": 0.032}, "magnetic_order": "ferromagnetic"}, {"method": "vdW-DF2", "program": "VASP 6.6.1", "values": {"formation energy": -0.15}, "minus_measured": {"formation energy": 0.248}, "magnetic_order": "ferromagnetic"}, {"method": "vdW-DF3-opt2", "program": "VASP 6.6.1", "values": {"formation energy": -0.336}, "minus_measured": {"formation energy": 0.062}, "magnetic_order": "ferromagnetic"}, {"method": "BEEF-vdW, with its ensemble's spread", "program": "VASP 6.6.1", "relaxed_again_from": "r²SCAN", "magnetic_order_of_its_ground_state": "ferromagnetic", "uncertainty_of_the_calculation": {"formation energy": 0.12}, "values": {"formation energy": -0.348}, "minus_measured": {"formation energy": 0.05}}], "meta-GGAs": [{"method": "LAK", "program": "VASP 6.6.1", "values": {"formation energy": -0.323}, "minus_measured": {"formation energy": 0.075}, "magnetic_order": "ferromagnetic"}, {"method": "MS2", "program": "VASP 6.6.1", "notes": ["In our tests on magnetic metals, MS2's runs in VASP on one structure settled in states up to 0.17 eV per atom apart."], "values": {"formation energy": -0.37}, "minus_measured": {"formation energy": 0.028}, "magnetic_order": "ferromagnetic", "notes_on_the_results": {"notes": ["Its formation energy is from ferromagnetic fcc Co (space group Fm-3m, not its usual form), ferromagnetic bcc Fe (space group Im-3m) and Si (space group Fd-3m)."]}}, {"method": "OFR2", "program": "VASP 6.6.1", "notes": ["In our tests this functional took one or more elements, which it isn't run on, to energies that seem too low by over 0.1 eV per atom. A compound could do the same."], "values": {"formation energy": -0.375}, "minus_measured": {"formation energy": 0.023}, "magnetic_order": "ferromagnetic"}, {"method": "revTPSS", "program": "VASP 6.6.1", "notes": ["In our tests this functional took one or more elements, which it isn't run on, to energies that seem too low by over 0.1 eV per atom. A compound could do the same."], "values": {"formation energy": -0.454}, "minus_measured": {"formation energy": -0.056}, "magnetic_order": "ferromagnetic"}, {"method": "r²SCAN", "program": "our DFT code", "values": {"formation energy": -0.416, "cohesive energy": 5.11}, "minus_measured": {"formation energy": -0.018, "cohesive energy": 0.25}, "magnetic_order": "ferromagnetic", "vCPU_hours": 0.55, "longest_run": "Our DFT code, r²SCAN single point (8 atoms, 512 k-points, spin-polarised, light settings): 2.6 min on 4 vCPUs (Intel Xeon 6975P-C)", "notes_on_the_results": {"notes": ["Its formation energy is from ferromagnetic fcc Co (space group Fm-3m, lower in r²SCAN than its usual form), ferromagnetic bcc Fe (space group Im-3m) and Si (space group Fd-3m)."]}}, {"method": "r²SCAN", "program": "VASP 6.6.1", "values": {"formation energy": -0.417, "cohesive energy": 5.1}, "minus_measured": {"formation energy": -0.019, "cohesive energy": 0.24}, "magnetic_order": "ferromagnetic", "notes_on_the_results": {"notes": ["Its formation energy is from ferromagnetic fcc Co (space group Fm-3m, lower in r²SCAN than its usual form), ferromagnetic bcc Fe (space group Im-3m) and Si (space group Fd-3m)."]}}, {"method": "r²SCAN", "program": "ABINIT 10.8.3", "values": {"formation energy": -0.416}, "minus_measured": {"formation energy": -0.018}, "magnetic_order": "ferromagnetic", "notes_on_the_results": {"notes": ["Its formation energy is from ferromagnetic fcc Co (space group Fm-3m, lower in r²SCAN than its usual form), ferromagnetic bcc Fe (space group Im-3m) and Si (space group Fd-3m)."]}}, {"method": "r²SCAN+D3", "program": "our DFT code", "values": {"formation energy": -0.447}, "minus_measured": {"formation energy": -0.049}, "magnetic_order": "ferromagnetic", "vCPU_hours": 0.74, "longest_run": "Our DFT code, r²SCAN+D3 single point (8 atoms, 512 k-points, spin-polarised, light settings): 2.2 min on 4 vCPUs (AMD EPYC)"}, {"method": "r²SCAN+D4", "program": "our DFT code", "values": {"formation energy": -0.439}, "minus_measured": {"formation energy": -0.041}, "magnetic_order": "ferromagnetic", "vCPU_hours": 0.8, "longest_run": "Our DFT code, r²SCAN+D4 single point (8 atoms, 512 k-points, spin-polarised, light settings): 2.9 min on 4 vCPUs (AMD EPYC)"}, {"method": "r²SCAN+rVV10", "program": "our DFT code", "values": {"formation energy": -0.429, "cohesive energy": 5.36}, "minus_measured": {"formation energy": -0.031, "cohesive energy": 0.5}, "magnetic_order": "ferromagnetic", "vCPU_hours": 0.77, "longest_run": "Our DFT code, r²SCAN+rVV10 single point (8 atoms, 512 k-points, spin-polarised, light settings): 95 s on 4 vCPUs (AMD EPYC)", "notes_on_the_results": {"notes": ["Its formation energy is from ferromagnetic fcc Co (space group Fm-3m, lower in r²SCAN+rVV10 than its usual form), ferromagnetic bcc Fe (space group Im-3m) and Si (space group Fd-3m)."]}}], "hybrid functionals": [{"method": "B3LYP", "program": "our DFT code", "values": {"formation energy": -0.322}, "minus_measured": {"formation energy": 0.076}, "magnetic_order": "ferromagnetic", "vCPU_hours": 11, "longest_run": "Our DFT code, B3LYP relaxation (8 atoms, 256 k-points, spin-polarised, 7 steps): 18 min on 16 vCPUs (AMD EPYC)"}, {"method": "HSE06", "program": "our DFT code", "values": {"formation energy": -0.48}, "minus_measured": {"formation energy": -0.082}, "magnetic_order": "ferromagnetic", "vCPU_hours": 7.9, "longest_run": "Our DFT code, HSE06 relaxation (8 atoms, 256 k-points, spin-polarised, 5 steps): 13 min on 16 vCPUs (Intel Xeon)"}, {"method": "HSE06+D3", "program": "our DFT code", "values": {"formation energy": -0.567}, "minus_measured": {"formation energy": -0.169}, "magnetic_order": "ferromagnetic", "vCPU_hours": 4.4, "longest_run": "Our DFT code, HSE06+D3 relaxation (8 atoms, 256 k-points, spin-polarised, 4 steps): 4.8 min on 16 vCPUs (AMD EPYC)"}, {"method": "HSEsol", "program": "our DFT code", "values": {"formation energy": -0.531}, "minus_measured": {"formation energy": -0.133}, "magnetic_order": "ferromagnetic", "vCPU_hours": 6.2, "longest_run": "Our DFT code, HSEsol relaxation (8 atoms, 256 k-points, spin-polarised, 4 steps): 6.0 min on 16 vCPUs (AMD EPYC)"}, {"method": "PBE0", "program": "our DFT code", "values": {"formation energy": -0.498}, "minus_measured": {"formation energy": -0.1}, "magnetic_order": "ferromagnetic", "vCPU_hours": 9.3, "longest_run": "Our DFT code, PBE0 relaxation (8 atoms, 256 k-points, spin-polarised, 5 steps): 15 min on 16 vCPUs (Intel Xeon)"}, {"method": "r²SCAN0", "program": "our DFT code", "values": {"formation energy": -0.502}, "minus_measured": {"formation energy": -0.104}, "magnetic_order": "ferromagnetic", "vCPU_hours": 7.9, "longest_run": "Our DFT code, r²SCAN0 relaxation (8 atoms, 256 k-points, spin-polarised, 5 steps): 12 min on 16 vCPUs (Intel Xeon)", "notes_on_the_results": {"notes": ["Its formation energy is from hcp Co (space group P6_3/mmc, antiferromagnetic in the lowest state that our search found in r²SCAN0, unlike the real metal), ferromagnetic bcc Fe (space group Im-3m) and Si (space group Fd-3m)."]}}, {"method": "r²SCANh", "program": "our DFT code", "values": {"formation energy": -0.462}, "minus_measured": {"formation energy": -0.064}, "magnetic_order": "ferromagnetic", "vCPU_hours": 5.6, "longest_run": "Our DFT code, r²SCANh relaxation (8 atoms, 256 k-points, spin-polarised, 4 steps): 8.1 min on 16 vCPUs (Intel Xeon)"}], "the RPA": [{"method": "RPA", "program": "VASP 6.6.1", "structure_from": "r²SCAN", "magnetic_order_of_its_ground_state": "ferromagnetic", "qualified_as": {"formation energy": "from ferromagnetic hcp Co"}, "uncertainty_of_the_calculation": {"formation energy": 0.06, "cohesive energy": 0.35}, "notes": ["In our two tests on magnetic alloys the RPA was no surer than r²SCAN: both came within 0.02 eV per atom of CoPt's measured formation enthalpy, and bound FePt about 0.1 too strongly.", "The RPA's orbitals, r²SCAN's and not PBEsol's, were chosen here partly because they matched measured energies and volumes slightly better, in tests that may have included this crystal."], "values": {"formation energy": -0.29, "cohesive energy": 4.57}, "minus_measured": {"formation energy": 0.11, "cohesive energy": -0.29}}]}, "without_a_value": [{"methods": ["optB86b-vdW in VASP"], "why": "It ran, and gave no value of this that we count. Its report says: Elemental Fe couldn't be calculated in optB86b-vdW, so there is no formation energy."}, {"methods": ["PBE+U in our DFT code"], "why": "Our set-up doesn't run it: PBE+U's Hubbard U and elements' energies were fitted to oxides, and don't hold in an alloy."}, {"methods": ["SCAN in VASP"], "why": "Our set-up doesn't run it."}, {"methods": ["r²SCAN-L in VASP"], "why": "It gave no result. The electrons settled in another state when the bands were calculated."}, {"methods": ["AFQMC on cohesion, on r²SCAN in our DFT code"], "why": "Our set-up doesn't run it: As it's set up here, AFQMC walks closed shells at one k-point, so it takes only an insulator without moments, and this crystal isn't one."}, {"methods": ["diffusion Monte Carlo on cohesion, on r²SCAN in our DFT code"], "why": "Our set-up doesn't run it: As it's set up here, diffusion Monte Carlo takes only an insulator without moments, and this crystal isn't one."}]}